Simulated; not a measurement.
{"formula": "NaCl", "space_group": "Fm-3m", "property": "formation and cohesive energy", "units": {"formation energy": "eV per atom", "cohesive energy": "eV per atom"}, "notes": ["A measured enthalpy of formation is usually for about 298 K, and from the elements in their standard states. It includes zero-point motion and the heat that the compound and its elements take up from 0 K, which a calculated formation energy leaves out.", "A measured cohesive energy includes spin–orbit coupling, which usually lowers it, and which matters only with heavier elements. Zero-point motion, which a calculated one leaves out, lowers it too, unless that has been taken out.", "The measured volume is a single paper's, mostly at room temperature, and other papers' can differ from it by 1 or 2%.", "The starting structure is a measured one from the Crystallography Open Database, with 2 atoms in the primitive cell.", "A method without structure_from relaxed the crystal itself. Its time sums all of its runs on this crystal, with any search of magnetic orders. A method with structure_from starts from that ground state, whose runs its time leaves out, and so does one with relaxed_again_from, which then relaxes the crystal by its own method. Runs on elements and free atoms, which many crystals share, are mostly left out too. Machines differ, so like runs' times can differ severalfold. K-points are counted before symmetry."], "measured": [{"quantity": "enthalpy of formation", "value": -2.131, "conditions": "at room temperature, taken here to be of the form with space group Fm-3m", "source": "quoted by Friedrich et al., arXiv:1811.08952, 2018"}, {"quantity": "cohesive energy", "value": 3.34, "conditions": "with the zero-point energy taken out", "source": "quoted by Jana and Śmiga, arXiv:2611.38481, 2026"}], "calculated": {"learned potentials": [{"method": "MACE-MPA-0 (a learned potential that was trained on PBE), at its own relaxed structure and not DFT's", "program": "UPET 0.3.1; MACE 0.3.16; ASE 3.30", "values": {"formation energy": -1.81}, "minus_measured": {"formation energy": 0.321}, "vCPU_hours": 0.2, "longest_run": "The learned potentials MACE-MPA-0, PET-MAD, PET-OMat and PET-OMATPES, relaxation in each (16 atoms): 42 s on 4 vCPUs (AMD EPYC)", "time_is_shared_with": ["PET-MAD", "PET-OMATPES", "PET-OMat"]}, {"method": "PET-MAD (a learned potential that was trained on r²SCAN), at its own relaxed structure and not DFT's", "program": "UPET 0.3.1; MACE 0.3.16; ASE 3.30", "values": {"formation energy": -2.103}, "minus_measured": {"formation energy": 0.028}, "vCPU_hours": 0.2, "longest_run": "The learned potentials MACE-MPA-0, PET-MAD, PET-OMat and PET-OMATPES, relaxation in each (16 atoms): 42 s on 4 vCPUs (AMD EPYC)", "time_is_shared_with": ["PET-OMATPES", "PET-OMat", "MACE-MPA-0"]}, {"method": "PET-OMat (a learned potential that was trained on PBE), at its own relaxed structure and not DFT's", "program": "UPET 0.3.1; MACE 0.3.16; ASE 3.30", "values": {"formation energy": -1.811}, "minus_measured": {"formation energy": 0.32}, "vCPU_hours": 0.2, "longest_run": "The learned potentials MACE-MPA-0, PET-MAD, PET-OMat and PET-OMATPES, relaxation in each (16 atoms): 42 s on 4 vCPUs (AMD EPYC)", "time_is_shared_with": ["PET-MAD", "PET-OMATPES", "MACE-MPA-0"]}, {"method": "PET-OMATPES (a learned potential that was trained on r²SCAN), at its own relaxed structure and not DFT's", "program": "UPET 0.3.1; MACE 0.3.16; ASE 3.30", "values": {"formation energy": -2.095}, "minus_measured": {"formation energy": 0.036}, "vCPU_hours": 0.2, "longest_run": "The learned potentials MACE-MPA-0, PET-MAD, PET-OMat and PET-OMATPES, relaxation in each (16 atoms): 42 s on 4 vCPUs (AMD EPYC)", "time_is_shared_with": ["PET-MAD", "PET-OMat", "MACE-MPA-0"]}], "the local density approximation": [{"method": "LDA", "program": "our DFT code", "notes": ["Its PAW files were made for PBE, and in tests two programs' LDA formation energies typically differed by 0.01 eV per atom, and by 0.02 in oxides."], "values": {"formation energy": -1.98}, "minus_measured": {"formation energy": 0.151}, "volume_above_measured_percent": -9.1, "vCPU_hours": 0.0089, "longest_run": "Our DFT code, LDA relaxation (2 atoms, 6×6×6 k-mesh, 4 steps): 3 s on 4 vCPUs (Intel Xeon)"}], "GGAs": [{"method": "BLYP", "program": "our DFT code", "values": {"formation energy": -1.929}, "minus_measured": {"formation energy": 0.202}, "volume_above_measured_percent": 6.6, "vCPU_hours": 0.0089, "longest_run": "Our DFT code, BLYP relaxation (2 atoms, 6×6×6 k-mesh, 5 steps): 4 s on 4 vCPUs (Intel Xeon)"}, {"method": "PBE", "program": "VASP 6.6.1", "values": {"formation energy": -1.841}, "minus_measured": {"formation energy": 0.29}, "volume_above_measured_percent": 2.9}, {"method": "PBE", "program": "our DFT code", "values": {"formation energy": -1.847}, "minus_measured": {"formation energy": 0.284}, "volume_above_measured_percent": 3.1, "vCPU_hours": 0.0078, "longest_run": "Our DFT code, PBE relaxation (2 atoms, 6×6×6 k-mesh, 5 steps): 2 s on 4 vCPUs (Intel Xeon)"}, {"method": "PBEsol", "program": "our DFT code", "values": {"formation energy": -1.853}, "minus_measured": {"formation energy": 0.278}, "volume_above_measured_percent": -2.0, "vCPU_hours": 0.0067, "longest_run": "Our DFT code, PBEsol relaxation (2 atoms, 6×6×6 k-mesh, 2 steps): 2 s on 4 vCPUs (Intel Xeon)"}, {"method": "PBEsol", "program": "VASP 6.6.1", "values": {"formation energy": -1.845}, "minus_measured": {"formation energy": 0.286}, "volume_above_measured_percent": -1.7}, {"method": "revPBE", "program": "our DFT code", "values": {"formation energy": -1.786}, "minus_measured": {"formation energy": 0.345}, "volume_above_measured_percent": 10.2, "vCPU_hours": 0.0078, "longest_run": "Our DFT code, revPBE single point (2 atoms, 6×6×6 k-mesh, spin-polarised): 3 s on 4 vCPUs (Intel Xeon)"}, {"method": "RPBE", "program": "our DFT code", "values": {"formation energy": -1.795}, "minus_measured": {"formation energy": 0.336}, "volume_above_measured_percent": 11.1, "vCPU_hours": 0.01, "longest_run": "Our DFT code, RPBE relaxation (2 atoms, 6×6×6 k-mesh, 5 steps): 4 s on 4 vCPUs (Intel Xeon)"}], "GGAs with dispersion forces": [{"method": "BEEF-vdW", "program": "VASP 6.6.1", "values": {"formation energy": -1.977}, "minus_measured": {"formation energy": 0.154}, "volume_above_measured_percent": 3.8}, {"method": "optB86b-vdW", "program": "VASP 6.6.1", "values": {"formation energy": -2.014}, "minus_measured": {"formation energy": 0.117}, "volume_above_measured_percent": -1.3}, {"method": "optB88-vdW", "program": "VASP 6.6.1", "values": {"formation energy": -2.075}, "minus_measured": {"formation energy": 0.056}, "volume_above_measured_percent": -1.6}, {"method": "PBE+D3", "program": "our DFT code", "values": {"formation energy": -1.975}, "minus_measured": {"formation energy": 0.156}, "volume_above_measured_percent": -3.2, "vCPU_hours": 0.0089, "longest_run": "Our DFT code, PBE+D3 single point with band energies (2 atoms, 6×6×6 k-mesh, bands at 68 k-points): 2 s on 4 vCPUs (Intel Xeon)"}, {"method": "rev-vdW-DF2", "program": "VASP 6.6.1", "values": {"formation energy": -1.979}, "minus_measured": {"formation energy": 0.152}, "volume_above_measured_percent": -1.0}, {"method": "revPBE+D3", "program": "our DFT code", "values": {"formation energy": -2.018}, "minus_measured": {"formation energy": 0.113}, "volume_above_measured_percent": -2.8, "vCPU_hours": 0.0089, "longest_run": "Our DFT code, revPBE+D3 relaxation (2 atoms, 6×6×6 k-mesh, 4 steps): 3 s on 4 vCPUs (Intel Xeon)"}, {"method": "rVV10", "program": "VASP 6.6.1", "values": {"formation energy": -2.018}, "minus_measured": {"formation energy": 0.113}, "volume_above_measured_percent": -2.1}, {"method": "vdW-DF-cx", "program": "VASP 6.6.1", "values": {"formation energy": -1.965}, "minus_measured": {"formation energy": 0.166}, "volume_above_measured_percent": 0.9}, {"method": "vdW-DF2", "program": "VASP 6.6.1", "values": {"formation energy": -2.124}, "minus_measured": {"formation energy": 0.007}, "volume_above_measured_percent": 2.0}, {"method": "vdW-DF3-opt2", "program": "VASP 6.6.1", "values": {"formation energy": -1.994}, "minus_measured": {"formation energy": 0.137}, "volume_above_measured_percent": -2.5}, {"method": "BEEF-vdW, with its ensemble's spread", "program": "VASP 6.6.1", "relaxed_again_from": "r²SCAN", "uncertainty_of_the_calculation": {"formation energy": 0.16}, "values": {"formation energy": -1.977}, "minus_measured": {"formation energy": 0.154}}], "meta-GGAs": [{"method": "LAK", "program": "VASP 6.6.1", "values": {"formation energy": -2.19}, "minus_measured": {"formation energy": -0.059}, "volume_above_measured_percent": -4.5}, {"method": "MS2", "program": "VASP 6.6.1", "values": {"formation energy": -1.949}, "minus_measured": {"formation energy": 0.182}, "volume_above_measured_percent": -2.8}, {"method": "revTPSS", "program": "VASP 6.6.1", "notes": ["In our tests this functional took one or more elements, which it isn't run on, to energies that seem too low by over 0.1 eV per atom. A compound could do the same."], "values": {"formation energy": -1.877}, "minus_measured": {"formation energy": 0.254}, "volume_above_measured_percent": 1.0}, {"method": "r²SCAN", "program": "our DFT code", "values": {"formation energy": -2.098, "cohesive energy": 3.28}, "minus_measured": {"formation energy": 0.033, "cohesive energy": -0.06}, "volume_above_measured_percent": -1.7, "vCPU_hours": 0.01, "longest_run": "Our DFT code, r²SCAN relaxation (2 atoms, 6×6×6 k-mesh, 3 steps): 4 s on 4 vCPUs (Intel Xeon)"}, {"method": "r²SCAN", "program": "VASP 6.6.1", "values": {"formation energy": -2.103, "cohesive energy": 3.28}, "minus_measured": {"formation energy": 0.028, "cohesive energy": -0.06}, "volume_above_measured_percent": -2.5}, {"method": "r²SCAN", "program": "ABINIT 10.8.3", "values": {"formation energy": -2.092}, "minus_measured": {"formation energy": 0.039}, "volume_above_measured_percent": -1.0}, {"method": "r²SCAN+D3", "program": "our DFT code", "values": {"formation energy": -2.165}, "minus_measured": {"formation energy": -0.034}, "volume_above_measured_percent": -4.4, "vCPU_hours": 0.012, "longest_run": "Our DFT code, r²SCAN+D3 single point with band energies (2 atoms, 6×6×6 k-mesh, bands at 68 k-points): 3 s on 4 vCPUs (Intel Xeon)"}, {"method": "r²SCAN+D4", "program": "our DFT code", "values": {"formation energy": -2.134}, "minus_measured": {"formation energy": -0.003}, "volume_above_measured_percent": -2.6, "vCPU_hours": 0.013, "longest_run": "Our DFT code, r²SCAN+D4 single point (2 atoms, 6×6×6 k-mesh, spin-polarised): 5 s on 4 vCPUs (Intel Xeon)"}, {"method": "r²SCAN+rVV10", "program": "our DFT code", "values": {"formation energy": -2.147, "cohesive energy": 3.37}, "minus_measured": {"formation energy": -0.016, "cohesive energy": 0.03}, "volume_above_measured_percent": -3.8, "vCPU_hours": 0.013, "longest_run": "Our DFT code, r²SCAN+rVV10 relaxation (2 atoms, 6×6×6 k-mesh, 4 steps): 4 s on 4 vCPUs (Intel Xeon)"}, {"method": "r²SCAN-L", "program": "VASP 6.6.1", "notes": ["In our tests this functional took one or more elements, which it isn't run on, to energies that seem too low by over 0.1 eV per atom. A compound could do the same."], "values": {"formation energy": -2.038}, "minus_measured": {"formation energy": 0.093}, "volume_above_measured_percent": -3.6}, {"method": "SCAN", "program": "VASP 6.6.1", "values": {"formation energy": -2.117}, "minus_measured": {"formation energy": 0.014}, "volume_above_measured_percent": -3.9}], "hybrid functionals": [{"method": "B3LYP", "program": "our DFT code", "values": {"formation energy": -2.036}, "minus_measured": {"formation energy": 0.095}, "volume_above_measured_percent": 3.1, "vCPU_hours": 0.041, "longest_run": "Our DFT code, r²SCAN relaxation (2 atoms, 6×6×6 k-mesh, 3 steps): 4 s on 4 vCPUs (Intel Xeon)"}, {"method": "HSE06", "program": "our DFT code", "values": {"formation energy": -1.943}, "minus_measured": {"formation energy": 0.188}, "volume_above_measured_percent": 0.8, "vCPU_hours": 0.083, "longest_run": "Our DFT code, HSE06 relaxation (2 atoms, 4×4×4 k-mesh, 4 steps): 12 s on 16 vCPUs (Intel Xeon)"}, {"method": "HSE06", "program": "VASP 6.6.1", "values": {"formation energy": -1.933}, "minus_measured": {"formation energy": 0.198}, "volume_above_measured_percent": 0.9}, {"method": "HSE06+D3", "program": "our DFT code", "values": {"formation energy": -2.095}, "minus_measured": {"formation energy": 0.036}, "volume_above_measured_percent": -6.3, "vCPU_hours": 0.044, "longest_run": "Our DFT code, r²SCAN+rVV10 relaxation (2 atoms, 6×6×6 k-mesh, 4 steps): 4 s on 4 vCPUs (Intel Xeon)"}, {"method": "HSEsol", "program": "our DFT code", "values": {"formation energy": -1.959}, "minus_measured": {"formation energy": 0.172}, "volume_above_measured_percent": -2.9, "vCPU_hours": 0.043, "longest_run": "Our DFT code, HSEsol relaxation (2 atoms, 4×4×4 k-mesh, 4 steps): 5 s on 16 vCPUs (Intel Xeon)"}, {"method": "PBE0", "program": "our DFT code", "values": {"formation energy": -1.953}, "minus_measured": {"formation energy": 0.178}, "volume_above_measured_percent": 0.6, "vCPU_hours": 0.076, "longest_run": "Our DFT code, PBE0 relaxation (2 atoms, 4×4×4 k-mesh, 4 steps): 12 s on 16 vCPUs (Intel Xeon)"}, {"method": "r²SCAN0", "program": "our DFT code", "values": {"formation energy": -2.127}, "minus_measured": {"formation energy": 0.004}, "volume_above_measured_percent": -2.2, "vCPU_hours": 0.042, "longest_run": "Our DFT code, r²SCAN relaxation (2 atoms, 6×6×6 k-mesh, 3 steps): 4 s on 4 vCPUs (Intel Xeon)"}, {"method": "r²SCANh", "program": "our DFT code", "values": {"formation energy": -2.11}, "minus_measured": {"formation energy": 0.021}, "volume_above_measured_percent": -1.7, "vCPU_hours": 0.033, "longest_run": "Our DFT code, r²SCAN relaxation (2 atoms, 6×6×6 k-mesh, 3 steps): 4 s on 4 vCPUs (Intel Xeon)"}], "the RPA": [{"method": "RPA", "program": "VASP 6.6.1", "structure_from": "r²SCAN", "uncertainty_of_the_calculation": {"formation energy": 0.03, "cohesive energy": 0.05}, "notes": ["The RPA's orbitals, r²SCAN's and not PBEsol's, were chosen here partly because they matched measured energies and volumes slightly better, in tests that may have included this crystal.", "In our tests on seven salts of Na, the RPA's formation energies on r²SCAN's orbitals were lower in VASP than in a second program, by 0.02 to 0.04 eV per atom."], "values": {"formation energy": -2.15, "cohesive energy": 3.23}, "minus_measured": {"formation energy": -0.02, "cohesive energy": -0.11}}], "quantum Monte Carlo and coupled clusters": [{"method": "AFQMC", "program": "Our DFT code; VASP 6.6.1", "structure_from": "r²SCAN", "uncertainty_of_the_calculation": {"cohesive energy": 0.06}, "notes": ["Our DFT code calculated the energy by auxiliary-field quantum Monte Carlo (AFQMC) for the structure that r²SCAN relaxed, in a supercell of 8 atoms at one k-point, with a basis made from PBEsol's orbitals. VASP carried it to the infinite crystal by the random-phase approximation (RPA) on Hartree–Fock orbitals."], "values": {"cohesive energy": 3.38}, "minus_measured": {"cohesive energy": 0.04}}, {"method": "diffusion Monte Carlo", "program": "QMCPACK 4.4.0; Quantum ESPRESSO 7.5", "structure_from": "r²SCAN", "uncertainty_of_the_calculation": {"cohesive energy": 0.07}, "values": {"cohesive energy": 3.35}, "minus_measured": {"cohesive energy": 0.01}}]}, "without_a_value": [{"methods": ["AM05 in VASP"], "why": "It ran, and gave no value of this that we count. Its report says: Elemental Cl couldn't be calculated in AM05, so there is no formation energy."}, {"methods": ["OFR2 in VASP"], "why": "Our set-up doesn't run it."}]}